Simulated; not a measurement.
{"formula": "CdTeO3", "space_group": "Pnma", "property": "cell", "units": {"volume": "Å³ per atom", "a": "Å", "b": "Å", "c": "Å"}, "notes": ["The measured volume is a single paper's, mostly at room temperature, and other papers' can differ from it by 1 or 2%.", "A calculated cell leaves out zero-point and thermal expansion, unless its method names them.", "The starting structure is a measured one from the Crystallography Open Database, with 80 atoms in the primitive cell.", "A method without structure_from relaxed the crystal itself. Its time sums all of its runs on this crystal, with any search of magnetic orders. A method with structure_from starts from that ground state, whose runs its time leaves out, and so does one with relaxed_again_from, which then relaxes the crystal by its own method. Runs on elements and free atoms, which many crystals share, are mostly left out too. Machines differ, so like runs' times can differ severalfold. K-points are counted before symmetry."], "measured": [{"quantity": "volume", "value": 14.95, "conditions": "at 293 K", "source": "Poupon et al., Dalton Transactions, 2017; COD 7041643"}, {"quantity": "a", "value": 7.458, "conditions": "at 293 K", "source": "Poupon et al., Dalton Transactions, 2017; COD 7041643"}, {"quantity": "b", "value": 14.522, "conditions": "at 293 K", "source": "Poupon et al., Dalton Transactions, 2017; COD 7041643"}, {"quantity": "c", "value": 11.046, "conditions": "at 293 K", "source": "Poupon et al., Dalton Transactions, 2017; COD 7041643"}], "calculated": {"the local density approximation": [{"method": "LDA", "program": "our DFT code", "values": {"volume": 14.03, "a": 7.232, "b": 14.268, "c": 10.874}, "minus_measured": {"volume": -0.92, "a": -0.226, "b": -0.254, "c": -0.172}, "volume_above_measured_percent": -6.2, "vCPU_hours": 0.89, "longest_run": "Our DFT code, LDA relaxation (80 atoms, 12 k-points, 7 steps): 39 s on 16 vCPUs (Intel Xeon)"}], "GGAs": [{"method": "AM05", "program": "VASP 6.6.1", "values": {"volume": 14.99, "a": 7.473, "b": 14.457, "c": 11.099}, "minus_measured": {"volume": 0.04, "a": 0.015, "b": -0.065, "c": 0.053}, "volume_above_measured_percent": 0.2}, {"method": "BLYP", "program": "our DFT code", "values": {"volume": 16.93, "a": 7.927, "b": 14.811, "c": 11.537}, "minus_measured": {"volume": 1.98, "a": 0.469, "b": 0.289, "c": 0.491}, "volume_above_measured_percent": 13.2, "vCPU_hours": 1.2, "longest_run": "Our DFT code, BLYP single point with band energies (80 atoms, 12 k-points, bands at 53 k-points): 55 s on 16 vCPUs (AMD EPYC)"}, {"method": "PBE", "program": "VASP 6.6.1", "values": {"volume": 15.79, "a": 7.648, "b": 14.673, "c": 11.259}, "minus_measured": {"volume": 0.84, "a": 0.19, "b": 0.151, "c": 0.213}, "volume_above_measured_percent": 5.6}, {"method": "PBE", "program": "our DFT code", "values": {"volume": 15.83, "a": 7.659, "b": 14.668, "c": 11.275}, "minus_measured": {"volume": 0.88, "a": 0.201, "b": 0.146, "c": 0.229}, "volume_above_measured_percent": 5.9, "vCPU_hours": 1.0, "longest_run": "Our DFT code, PBE single point with band energies (80 atoms, 12 k-points, bands at 53 k-points): 62 s on 16 vCPUs (AMD EPYC)"}, {"method": "PBEsol", "program": "our DFT code", "values": {"volume": 14.71, "a": 7.384, "b": 14.447, "c": 11.03}, "minus_measured": {"volume": -0.24, "a": -0.074, "b": -0.075, "c": -0.016}, "volume_above_measured_percent": -1.6, "vCPU_hours": 0.86, "longest_run": "Our DFT code, PBEsol single point with band energies (80 atoms, 12 k-points, bands at 32 k-points): 42 s on 16 vCPUs (AMD EPYC)"}, {"method": "PBEsol", "program": "VASP 6.6.1", "values": {"volume": 14.68, "a": 7.379, "b": 14.439, "c": 11.025}, "minus_measured": {"volume": -0.27, "a": -0.079, "b": -0.083, "c": -0.021}, "volume_above_measured_percent": -1.8}, {"method": "revPBE", "program": "our DFT code", "values": {"volume": 16.8, "a": 7.925, "b": 14.731, "c": 11.513}, "minus_measured": {"volume": 1.85, "a": 0.467, "b": 0.209, "c": 0.467}, "volume_above_measured_percent": 12.3, "vCPU_hours": 1.6, "longest_run": "Our DFT code, revPBE single point with band energies (80 atoms, 12 k-points, bands at 53 k-points): 69 s on 16 vCPUs (AMD EPYC)"}, {"method": "RPBE", "program": "our DFT code", "caution": "Some of these results are doubtful; see the notes after them.", "values": {"volume": 17.18, "a": 8.027, "b": 14.776, "c": 11.586}, "minus_measured": {"volume": 2.23, "a": 0.569, "b": 0.254, "c": 0.54}, "volume_above_measured_percent": 14.9, "vCPU_hours": 1.3, "longest_run": "Our DFT code, RPBE relaxation (80 atoms, 12 k-points, 10 steps): 72 s on 16 vCPUs (Intel Xeon)", "notes_on_the_results": {"notes": ["Its relaxation moved far from the starting structure, so its bonding may differ from the real crystal's."]}}], "GGAs with dispersion forces": [{"method": "BEEF-vdW", "program": "VASP 6.6.1", "values": {"volume": 16.11, "a": 7.717, "b": 14.776, "c": 11.302}, "minus_measured": {"volume": 1.16, "a": 0.259, "b": 0.254, "c": 0.256}, "volume_above_measured_percent": 7.7}, {"method": "optB86b-vdW", "program": "VASP 6.6.1", "values": {"volume": 14.94, "a": 7.42, "b": 14.52, "c": 11.091}, "minus_measured": {"volume": -0.01, "a": -0.038, "b": -0.002, "c": 0.045}, "volume_above_measured_percent": -0.1}, {"method": "optB88-vdW", "program": "VASP 6.6.1", "values": {"volume": 15.2, "a": 7.478, "b": 14.585, "c": 11.147}, "minus_measured": {"volume": 0.25, "a": 0.02, "b": 0.063, "c": 0.101}, "volume_above_measured_percent": 1.6}, {"method": "PBE+D3", "program": "our DFT code", "values": {"volume": 15.04, "a": 7.447, "b": 14.551, "c": 11.106}, "minus_measured": {"volume": 0.09, "a": -0.011, "b": 0.029, "c": 0.06}, "volume_above_measured_percent": 0.6, "vCPU_hours": 0.92, "longest_run": "Our DFT code, PBE+D3 single point with band energies (80 atoms, 12 k-points, bands at 53 k-points): 77 s on 16 vCPUs (AMD EPYC)"}, {"method": "rev-vdW-DF2", "program": "VASP 6.6.1", "values": {"volume": 15.01, "a": 7.436, "b": 14.535, "c": 11.111}, "minus_measured": {"volume": 0.06, "a": -0.022, "b": 0.013, "c": 0.065}, "volume_above_measured_percent": 0.4}, {"method": "revPBE+D3", "program": "our DFT code", "values": {"volume": 14.98, "a": 7.421, "b": 14.542, "c": 11.105}, "minus_measured": {"volume": 0.03, "a": -0.037, "b": 0.02, "c": 0.059}, "volume_above_measured_percent": 0.2, "vCPU_hours": 1.9, "longest_run": "Our DFT code, revPBE+D3 single point with band energies (80 atoms, 12 k-points, bands at 53 k-points): 3.8 min on 16 vCPUs (Intel Xeon)"}, {"method": "rVV10", "program": "VASP 6.6.1", "values": {"volume": 15.51, "a": 7.532, "b": 14.693, "c": 11.212}, "minus_measured": {"volume": 0.56, "a": 0.074, "b": 0.171, "c": 0.166}, "volume_above_measured_percent": 3.7}, {"method": "vdW-DF-cx", "program": "VASP 6.6.1", "values": {"volume": 14.69, "a": 7.365, "b": 14.457, "c": 11.035}, "minus_measured": {"volume": -0.26, "a": -0.093, "b": -0.065, "c": -0.011}, "volume_above_measured_percent": -1.8}, {"method": "vdW-DF2", "program": "VASP 6.6.1", "values": {"volume": 16.66, "a": 7.787, "b": 14.958, "c": 11.439}, "minus_measured": {"volume": 1.71, "a": 0.329, "b": 0.436, "c": 0.393}, "volume_above_measured_percent": 11.4}, {"method": "vdW-DF3-opt2", "program": "VASP 6.6.1", "values": {"volume": 14.88, "a": 7.406, "b": 14.505, "c": 11.082}, "minus_measured": {"volume": -0.07, "a": -0.052, "b": -0.017, "c": 0.036}, "volume_above_measured_percent": -0.5}], "meta-GGAs": [{"method": "LAK", "program": "VASP 6.6.1", "values": {"volume": 15.82, "a": 7.654, "b": 14.763, "c": 11.204}, "minus_measured": {"volume": 0.87, "a": 0.196, "b": 0.241, "c": 0.158}, "volume_above_measured_percent": 5.8}, {"method": "MS2", "program": "VASP 6.6.1", "values": {"volume": 14.9, "a": 7.436, "b": 14.518, "c": 11.044}, "minus_measured": {"volume": -0.05, "a": -0.022, "b": -0.004, "c": -0.002}, "volume_above_measured_percent": -0.3}, {"method": "revTPSS", "program": "VASP 6.6.1", "values": {"volume": 14.91, "a": 7.396, "b": 14.563, "c": 11.077}, "minus_measured": {"volume": -0.04, "a": -0.062, "b": 0.041, "c": 0.031}, "volume_above_measured_percent": -0.3}, {"method": "r²SCAN", "program": "our DFT code", "values": {"volume": 15.12, "a": 7.493, "b": 14.566, "c": 11.082}, "minus_measured": {"volume": 0.17, "a": 0.035, "b": 0.044, "c": 0.036}, "volume_above_measured_percent": 1.1, "vCPU_hours": 1.3, "longest_run": "Our DFT code, r²SCAN single point with band energies (80 atoms, 12 k-points, bands at 53 k-points): 70 s on 16 vCPUs (AMD EPYC)"}, {"method": "r²SCAN", "program": "VASP 6.6.1", "values": {"volume": 15.09, "a": 7.491, "b": 14.557, "c": 11.071}, "minus_measured": {"volume": 0.14, "a": 0.033, "b": 0.035, "c": 0.025}, "volume_above_measured_percent": 0.9}, {"method": "r²SCAN+D3", "program": "our DFT code", "values": {"volume": 14.8, "a": 7.414, "b": 14.496, "c": 11.018}, "minus_measured": {"volume": -0.15, "a": -0.044, "b": -0.026, "c": -0.028}, "volume_above_measured_percent": -1.0, "vCPU_hours": 1.0, "longest_run": "Our DFT code, r²SCAN+D3 single point with band energies (80 atoms, 12 k-points, bands at 29 k-points): 48 s on 16 vCPUs (AMD EPYC)"}, {"method": "r²SCAN+D4", "program": "our DFT code", "values": {"volume": 14.85, "a": 7.425, "b": 14.506, "c": 11.027}, "minus_measured": {"volume": -0.1, "a": -0.033, "b": -0.016, "c": -0.019}, "volume_above_measured_percent": -0.7, "vCPU_hours": 1.4, "longest_run": "Our DFT code, r²SCAN+D4 single point with band energies (80 atoms, 12 k-points, bands at 29 k-points): 79 s on 16 vCPUs (Intel Xeon)"}, {"method": "r²SCAN+rVV10", "program": "our DFT code", "values": {"volume": 14.74, "a": 7.396, "b": 14.485, "c": 11.01}, "minus_measured": {"volume": -0.21, "a": -0.062, "b": -0.037, "c": -0.036}, "volume_above_measured_percent": -1.4, "vCPU_hours": 1.7, "longest_run": "Our DFT code, r²SCAN+rVV10 relaxation (80 atoms, 12 k-points, 8 steps): 2.4 min on 16 vCPUs (Intel Xeon)"}, {"method": "SCAN", "program": "VASP 6.6.1", "values": {"volume": 14.96, "a": 7.461, "b": 14.514, "c": 11.052}, "minus_measured": {"volume": 0.01, "a": 0.003, "b": -0.008, "c": 0.006}, "volume_above_measured_percent": 0.0}], "hybrid functionals": [{"method": "B3LYP", "program": "our DFT code", "values": {"volume": 16.21, "a": 7.792, "b": 14.604, "c": 11.399}, "minus_measured": {"volume": 1.26, "a": 0.334, "b": 0.082, "c": 0.353}, "volume_above_measured_percent": 8.4, "vCPU_hours": 4.5, "longest_run": "Our DFT code, B3LYP relaxation (80 atoms, 4 k-points, 11 steps): 3.6 min on 32 vCPUs (AMD EPYC)"}, {"method": "HSE06", "program": "our DFT code", "values": {"volume": 15.35, "a": 7.59, "b": 14.462, "c": 11.187}, "minus_measured": {"volume": 0.4, "a": 0.132, "b": -0.06, "c": 0.141}, "volume_above_measured_percent": 2.6, "vCPU_hours": 5.8, "longest_run": "Our DFT code, HSE06 relaxation (80 atoms, 4 k-points, 11 steps): 4.6 min on 32 vCPUs (AMD EPYC)"}, {"method": "HSE06+D3", "program": "our DFT code", "values": {"volume": 14.5, "a": 7.358, "b": 14.388, "c": 10.954}, "minus_measured": {"volume": -0.45, "a": -0.1, "b": -0.134, "c": -0.092}, "volume_above_measured_percent": -3.1, "vCPU_hours": 4.1, "longest_run": "Our DFT code, HSE06+D3 relaxation (80 atoms, 4 k-points, 9 steps): 3.5 min on 32 vCPUs (AMD EPYC)"}, {"method": "HSEsol", "program": "our DFT code", "values": {"volume": 14.55, "a": 7.383, "b": 14.374, "c": 10.971}, "minus_measured": {"volume": -0.4, "a": -0.075, "b": -0.148, "c": -0.075}, "volume_above_measured_percent": -2.7, "vCPU_hours": 43, "longest_run": "Our DFT code, HSEsol relaxation (80 atoms, 4 k-points, 12 steps): 68 min on 32 vCPUs (Intel Xeon)"}, {"method": "PBE0", "program": "our DFT code", "values": {"volume": 15.27, "a": 7.564, "b": 14.532, "c": 11.117}, "minus_measured": {"volume": 0.32, "a": 0.106, "b": 0.01, "c": 0.071}, "volume_above_measured_percent": 2.1, "vCPU_hours": 5.8, "longest_run": "Our DFT code, PBE0 relaxation (80 atoms, 4 k-points, 9 steps): 6.6 min on 32 vCPUs (Intel Xeon)"}, {"method": "r²SCAN0", "program": "our DFT code", "values": {"volume": 14.92, "a": 7.477, "b": 14.491, "c": 11.019}, "minus_measured": {"volume": -0.03, "a": 0.019, "b": -0.031, "c": -0.027}, "volume_above_measured_percent": -0.2, "vCPU_hours": 4.3, "longest_run": "Our DFT code, r²SCAN0 relaxation (80 atoms, 4 k-points, 8 steps): 3.6 min on 32 vCPUs (AMD EPYC)"}, {"method": "r²SCANh", "program": "our DFT code", "values": {"volume": 15.04, "a": 7.487, "b": 14.534, "c": 11.054}, "minus_measured": {"volume": 0.09, "a": 0.029, "b": 0.012, "c": 0.008}, "volume_above_measured_percent": 0.5, "vCPU_hours": 3.5, "longest_run": "Our DFT code, r²SCANh relaxation (80 atoms, 4 k-points, 7 steps): 2.6 min on 32 vCPUs (AMD EPYC)"}]}, "without_a_value": [{"methods": ["HSE06 in VASP"], "why": "It gave no result. The cell is over our size limit for HSE06 in VASP, which counts its volume, electrons and k-points."}, {"methods": ["r²SCAN in ABINIT"]}, {"methods": ["r²SCAN-L in VASP"], "why": "Our set-up doesn't run it."}, {"methods": ["OFR2 in VASP"], "why": "Our set-up doesn't run it."}]}